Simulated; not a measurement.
{"formula": "Ru", "space_group": "P6_3/mmc", "property": "Sommerfeld coefficient", "units": {"Sommerfeld coefficient": "mJ/(mol K²)"}, "notes": ["A measured coefficient includes the enhancement of the electrons' mass by phonons and by spin fluctuations.", "The measured volume is a single paper's, mostly at room temperature, and other papers' can differ from it by 1 or 2%.", "A value from a ground state's bands leaves out spin–orbit coupling.", "The starting structure is a measured one from the Crystallography Open Database, with 2 atoms in the primitive cell.", "A method without structure_from relaxed the crystal itself. Its time sums all of its runs on this crystal, with any search of magnetic orders. A method with structure_from starts from that ground state, whose runs its time leaves out, and so does one with relaxed_again_from, which then relaxes the crystal by its own method. Runs on elements and free atoms, which many crystals share, are mostly left out too. Machines differ, so like runs' times can differ severalfold. K-points are counted before symmetry."], "measured": [{"quantity": "Sommerfeld coefficient", "value": 2.95, "conditions": "from 1.5 to 4 K, from the heat capacity", "source": "quoted by Furukawa et al., Journal of Physical and Chemical Reference Data, 1974"}], "calculated": {"the local density approximation": [{"method": "LDA's bands alone, averaged over about 0.1 eV", "program": "our DFT code", "values": {"Sommerfeld coefficient": 1.8}, "minus_measured": {"Sommerfeld coefficient": -1.15}, "volume_above_measured_percent": -3.6, "vCPU_hours": 0.027, "longest_run": "Our DFT code, LDA relaxation (2 atoms, 10,000 k-points, 4 steps): 9 s on 4 vCPUs (AMD EPYC)"}], "GGAs": [{"method": "AM05's bands alone, averaged over about 0.1 eV", "program": "VASP 6.6.1", "values": {"Sommerfeld coefficient": 1.83}, "minus_measured": {"Sommerfeld coefficient": -1.12}, "volume_above_measured_percent": -2.5}, {"method": "BLYP's bands alone, averaged over about 0.1 eV", "program": "our DFT code", "values": {"Sommerfeld coefficient": 2.14}, "minus_measured": {"Sommerfeld coefficient": -0.81}, "volume_above_measured_percent": 6.2, "vCPU_hours": 0.061, "longest_run": "Our DFT code, BLYP single point (4 atoms, 1,280 k-points, spin-polarised, light settings): 13 s on 4 vCPUs (Intel Xeon)"}, {"method": "PBE's bands alone, averaged over about 0.1 eV", "program": "our DFT code", "values": {"Sommerfeld coefficient": 1.96}, "minus_measured": {"Sommerfeld coefficient": -0.99}, "volume_above_measured_percent": 1.4, "vCPU_hours": 0.029, "longest_run": "Our DFT code, PBE relaxation (2 atoms, 9,216 k-points, 4 steps): 9 s on 4 vCPUs (AMD EPYC)"}, {"method": "PBEsol's bands alone, averaged over about 0.1 eV", "program": "our DFT code", "values": {"Sommerfeld coefficient": 1.85}, "minus_measured": {"Sommerfeld coefficient": -1.1}, "volume_above_measured_percent": -1.9, "vCPU_hours": 0.036, "longest_run": "Our DFT code, PBEsol relaxation (2 atoms, 10,000 k-points, 4 steps): 16 s on 4 vCPUs (Intel Xeon)"}, {"method": "revPBE's bands alone, averaged over about 0.1 eV", "program": "our DFT code", "values": {"Sommerfeld coefficient": 2.0}, "minus_measured": {"Sommerfeld coefficient": -0.95}, "volume_above_measured_percent": 2.4, "vCPU_hours": 0.062, "longest_run": "Our DFT code, revPBE single point (4 atoms, 1,280 k-points, spin-polarised, light settings): 13 s on 4 vCPUs (Intel Xeon)"}, {"method": "RPBE's bands alone, averaged over about 0.1 eV", "program": "our DFT code", "values": {"Sommerfeld coefficient": 2.01}, "minus_measured": {"Sommerfeld coefficient": -0.94}, "volume_above_measured_percent": 2.9, "vCPU_hours": 0.062, "longest_run": "Our DFT code, RPBE relaxation (2 atoms, 3,888 k-points, 6 steps): 13 s on 4 vCPUs (Intel Xeon)"}], "GGAs with dispersion forces": [{"method": "BEEF-vdW's bands alone, averaged over about 0.1 eV", "program": "VASP 6.6.1", "values": {"Sommerfeld coefficient": 2.03}, "minus_measured": {"Sommerfeld coefficient": -0.92}, "volume_above_measured_percent": 2.4}, {"method": "optB86b-vdW's bands alone, averaged over about 0.1 eV", "program": "VASP 6.6.1", "values": {"Sommerfeld coefficient": 1.91}, "minus_measured": {"Sommerfeld coefficient": -1.04}, "volume_above_measured_percent": -0.2}, {"method": "optB88-vdW's bands alone, averaged over about 0.1 eV", "program": "VASP 6.6.1", "values": {"Sommerfeld coefficient": 1.98}, "minus_measured": {"Sommerfeld coefficient": -0.97}, "volume_above_measured_percent": 1.7}, {"method": "PBE+D3's bands alone, averaged over about 0.1 eV", "program": "our DFT code", "values": {"Sommerfeld coefficient": 1.89}, "minus_measured": {"Sommerfeld coefficient": -1.06}, "volume_above_measured_percent": -1.0, "vCPU_hours": 0.028, "longest_run": "Our DFT code, PBE+D3 relaxation (2 atoms, 10,000 k-points, 4 steps): 10 s on 4 vCPUs (AMD EPYC)"}, {"method": "rev-vdW-DF2's bands alone, averaged over about 0.1 eV", "program": "VASP 6.6.1", "values": {"Sommerfeld coefficient": 1.91}, "minus_measured": {"Sommerfeld coefficient": -1.04}, "volume_above_measured_percent": 0.0}, {"method": "revPBE+D3's bands alone, averaged over about 0.1 eV", "program": "our DFT code", "values": {"Sommerfeld coefficient": 1.85}, "minus_measured": {"Sommerfeld coefficient": -1.1}, "volume_above_measured_percent": -2.1, "vCPU_hours": 0.037, "longest_run": "Our DFT code, revPBE+D3 relaxation (2 atoms, 10,000 k-points, 4 steps): 15 s on 4 vCPUs (Intel Xeon)"}, {"method": "rVV10's bands alone, averaged over about 0.1 eV", "program": "VASP 6.6.1", "values": {"Sommerfeld coefficient": 2.04}, "minus_measured": {"Sommerfeld coefficient": -0.91}, "volume_above_measured_percent": 4.2}, {"method": "vdW-DF-cx's bands alone, averaged over about 0.1 eV", "program": "VASP 6.6.1", "values": {"Sommerfeld coefficient": 1.88}, "minus_measured": {"Sommerfeld coefficient": -1.07}, "volume_above_measured_percent": -1.3}, {"method": "vdW-DF2's bands alone, averaged over about 0.1 eV", "program": "VASP 6.6.1", "values": {"Sommerfeld coefficient": 2.26}, "minus_measured": {"Sommerfeld coefficient": -0.69}, "volume_above_measured_percent": 9.4}, {"method": "vdW-DF3-opt2's bands alone, averaged over about 0.1 eV", "program": "VASP 6.6.1", "values": {"Sommerfeld coefficient": 1.91}, "minus_measured": {"Sommerfeld coefficient": -1.04}, "volume_above_measured_percent": -0.2}], "meta-GGAs": [{"method": "LAK's bands alone, averaged over about 0.1 eV", "program": "VASP 6.6.1", "values": {"Sommerfeld coefficient": 1.92}, "minus_measured": {"Sommerfeld coefficient": -1.03}, "volume_above_measured_percent": 3.2}, {"method": "MS2's bands alone, averaged over about 0.1 eV", "program": "VASP 6.6.1", "values": {"Sommerfeld coefficient": 1.8}, "minus_measured": {"Sommerfeld coefficient": -1.15}, "volume_above_measured_percent": -1.6}, {"method": "OFR2's bands alone, averaged over about 0.1 eV", "program": "VASP 6.6.1", "values": {"Sommerfeld coefficient": 1.87}, "minus_measured": {"Sommerfeld coefficient": -1.08}, "volume_above_measured_percent": -1.4}, {"method": "revTPSS's bands alone, averaged over about 0.1 eV", "program": "VASP 6.6.1", "values": {"Sommerfeld coefficient": 1.84}, "minus_measured": {"Sommerfeld coefficient": -1.11}, "volume_above_measured_percent": -1.6}, {"method": "r²SCAN's bands alone, averaged over about 0.1 eV", "program": "our DFT code", "values": {"Sommerfeld coefficient": 1.82}, "minus_measured": {"Sommerfeld coefficient": -1.13}, "volume_above_measured_percent": -0.6, "vCPU_hours": 0.088, "longest_run": "Our DFT code, r²SCAN relaxation (2 atoms, 9,216 k-points, 4 steps): 26 s on 4 vCPUs (Intel Xeon)"}, {"method": "r²SCAN's bands alone, averaged over about 0.1 eV", "program": "VASP 6.6.1", "values": {"Sommerfeld coefficient": 1.82}, "minus_measured": {"Sommerfeld coefficient": -1.13}, "volume_above_measured_percent": -0.6}, {"method": "r²SCAN+D3's bands alone, averaged over about 0.1 eV", "program": "our DFT code", "values": {"Sommerfeld coefficient": 1.79}, "minus_measured": {"Sommerfeld coefficient": -1.16}, "volume_above_measured_percent": -1.7, "vCPU_hours": 0.047, "longest_run": "Our DFT code, r²SCAN+D3 relaxation (2 atoms, 10,000 k-points, 4 steps): 12 s on 4 vCPUs (AMD EPYC)"}, {"method": "r²SCAN+D4's bands alone, averaged over about 0.1 eV", "program": "our DFT code", "values": {"Sommerfeld coefficient": 1.81}, "minus_measured": {"Sommerfeld coefficient": -1.14}, "volume_above_measured_percent": -1.2, "vCPU_hours": 0.06, "longest_run": "Our DFT code, r²SCAN+D4 relaxation (2 atoms, 10,000 k-points, 4 steps): 22 s on 4 vCPUs (Intel Xeon)"}, {"method": "r²SCAN+rVV10's bands alone, averaged over about 0.1 eV", "program": "our DFT code", "values": {"Sommerfeld coefficient": 1.8}, "minus_measured": {"Sommerfeld coefficient": -1.15}, "volume_above_measured_percent": -1.4, "vCPU_hours": 0.089, "longest_run": "Our DFT code, r²SCAN+rVV10 relaxation (2 atoms, 3,888 k-points, 5 steps): 12 s on 4 vCPUs (AMD EPYC)"}, {"method": "SCAN's bands alone, averaged over about 0.1 eV", "program": "VASP 6.6.1", "values": {"Sommerfeld coefficient": 1.72}, "minus_measured": {"Sommerfeld coefficient": -1.23}, "volume_above_measured_percent": -1.7}]}}